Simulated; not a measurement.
{"formula": "MnSiO3", "space_group": "P2_1/c", "property": "cell", "units": {"volume": "Å³ per atom", "a": "Å", "b": "Å", "c": "Å", "β": "degrees"}, "notes": ["The measured volume is a single paper's, mostly at room temperature, and other papers' can differ from it by 1 or 2%.", "A calculated cell leaves out zero-point and thermal expansion, unless its method names them.", "The starting structure is a measured one from the Crystallography Open Database, with 40 atoms in the primitive cell.", "The ground states with a U are in r²SCAN+U (U = 1.7 eV on Mn) and PBE+U (U = 3.9 eV on Mn).", "Each ground state has the lowest of a few collinear magnetic orders, which needn't be the real crystal's.", "The measured cell has been carried to the calculated one's setting, which needn't be its paper's.", "A method without structure_from relaxed the crystal itself. Its time sums all of its runs on this crystal, with any search of magnetic orders. A method with structure_from starts from that ground state, whose runs its time leaves out, and so does one with relaxed_again_from, which then relaxes the crystal by its own method. Runs on elements and free atoms, which many crystals share, are mostly left out too. Machines differ, so like runs' times can differ severalfold. K-points are counted before symmetry."], "caution": "Some of these results are doubtful; see the notes after them.", "measured": [{"quantity": "volume", "value": 11.39, "conditions": "at an unlisted temperature", "source": "Tokonami et al., Mineralogical Journal 9, 424, 1979; COD 1544671"}, {"quantity": "a", "value": 9.627, "conditions": "at an unlisted temperature", "source": "Tokonami et al., Mineralogical Journal 9, 424, 1979; COD 1544671"}, {"quantity": "b", "value": 9.179, "conditions": "at an unlisted temperature", "source": "Tokonami et al., Mineralogical Journal 9, 424, 1979; COD 1544671"}, {"quantity": "c", "value": 5.298, "conditions": "at an unlisted temperature", "source": "Tokonami et al., Mineralogical Journal 9, 424, 1979; COD 1544671"}, {"quantity": "β", "value": 103.29, "conditions": "at an unlisted temperature", "source": "Tokonami et al., Mineralogical Journal 9, 424, 1979; COD 1544671"}], "calculated": {"the local density approximation": [{"method": "LDA", "program": "our DFT code", "values": {"volume": 11.12}, "minus_measured": {"volume": -0.27}, "volume_above_measured_percent": -2.4, "magnetic_order": "antiferromagnetic", "vCPU_hours": 4.7, "longest_run": "Our DFT code, LDA single point with band energies (40 atoms, 84 k-points, bands at 67 k-points, spin-polarised): 66 s on 16 vCPUs (AMD EPYC)"}], "GGAs": [{"method": "AM05", "program": "VASP 6.6.1", "values": {"volume": 11.83}, "minus_measured": {"volume": 0.44}, "volume_above_measured_percent": 3.8, "magnetic_order": "antiferromagnetic"}, {"method": "BLYP", "program": "our DFT code", "values": {"volume": 15.31}, "minus_measured": {"volume": 3.92}, "volume_above_measured_percent": 34.4, "magnetic_order": "antiferromagnetic", "vCPU_hours": 6.9, "longest_run": "Our DFT code, BLYP relaxation (40 atoms, 72 k-points, spin-polarised, 2 steps): 67 s on 16 vCPUs (Intel Xeon)", "notes_on_the_results": {"notes": ["Its relaxed structure has space group Cmme."]}}, {"method": "PBE", "program": "our DFT code", "values": {"volume": 12.21}, "minus_measured": {"volume": 0.82}, "volume_above_measured_percent": 7.2, "magnetic_order": "antiferromagnetic", "vCPU_hours": 6.7, "longest_run": "Our DFT code, PBE single point (80 atoms, 24 k-points, spin-polarised, light settings): 1.9 min on 16 vCPUs (Intel Xeon)"}, {"method": "PBEsol", "program": "our DFT code", "values": {"volume": 11.56}, "minus_measured": {"volume": 0.17}, "volume_above_measured_percent": 1.5, "magnetic_order": "antiferromagnetic", "vCPU_hours": 5.8, "longest_run": "Our DFT code, PBEsol single point with band energies (40 atoms, 84 k-points, bands at 81 k-points, spin-polarised): 77 s on 16 vCPUs (AMD EPYC)"}, {"method": "revPBE", "program": "our DFT code", "values": {"volume": 15.37}, "minus_measured": {"volume": 3.98}, "volume_above_measured_percent": 34.9, "magnetic_order": "antiferromagnetic", "vCPU_hours": 6.9, "longest_run": "Our DFT code, revPBE relaxation (40 atoms, 20 k-points, spin-polarised, 7 steps): 2.0 min on 16 vCPUs (Intel Xeon)", "notes_on_the_results": {"notes": ["Its relaxed structure has space group Cmme."]}}, {"method": "RPBE", "program": "our DFT code", "values": {"volume": 15.46}, "minus_measured": {"volume": 4.07}, "volume_above_measured_percent": 35.8, "magnetic_order": "antiferromagnetic", "vCPU_hours": 6.9, "longest_run": "Our DFT code, RPBE relaxation (40 atoms, 84 k-points, spin-polarised, 2 steps): 2.1 min on 16 vCPUs (Intel Xeon)", "notes_on_the_results": {"notes": ["Its relaxed structure has space group Cmme."]}}, {"method": "PBEsol, at 300 K with vibrations, on the crystal relaxed again in that", "program": "Our DFT code; the learned potential PET-OMat; the learned potential PET-MAD", "relaxed_again_from": "r²SCAN+U", "calculation": "quasi-harmonic phonons", "magnetic_order_of_its_ground_state": "antiferromagnetic", "values": {"volume": 11.74}, "details": {"volume": "and 11.58 without them"}, "minus_measured": {"volume": 0.35}, "vCPU_hours": 24, "longest_run": "Our DFT code, PBEsol single point (40 atoms, 84 k-points, spin-polarised): 2.6 min on 16 vCPUs (Intel Xeon)"}], "GGAs with dispersion forces": [{"method": "BEEF-vdW", "program": "VASP 6.6.1", "values": {"volume": 12.21, "a": 9.667, "b": 9.524, "c": 5.404, "β": 101.06}, "minus_measured": {"volume": 0.82, "a": 0.04, "b": 0.345, "c": 0.106, "β": -2.23}, "volume_above_measured_percent": 7.2, "magnetic_order": "antiferromagnetic"}, {"method": "optB86b-vdW", "program": "VASP 6.6.1", "values": {"volume": 11.61}, "minus_measured": {"volume": 0.22}, "volume_above_measured_percent": 2.0, "magnetic_order": "antiferromagnetic"}, {"method": "optB88-vdW", "program": "VASP 6.6.1", "values": {"volume": 11.72}, "minus_measured": {"volume": 0.33}, "volume_above_measured_percent": 2.9, "magnetic_order": "antiferromagnetic"}, {"method": "PBE+D3", "program": "our DFT code", "caution": "Some of these results are doubtful; see the notes after them.", "values": {"volume": 11.61}, "minus_measured": {"volume": 0.22}, "volume_above_measured_percent": 1.9, "magnetic_order": "antiferromagnetic", "vCPU_hours": 5.6, "longest_run": "Our DFT code, PBE+D3 single point with band energies (40 atoms, 84 k-points, bands at 81 k-points, spin-polarised): 1.9 min on 16 vCPUs (Intel Xeon)"}, {"method": "rev-vdW-DF2", "program": "VASP 6.6.1", "values": {"volume": 11.67}, "minus_measured": {"volume": 0.28}, "volume_above_measured_percent": 2.5, "magnetic_order": "antiferromagnetic"}, {"method": "revPBE+D3", "program": "our DFT code", "caution": "Some of these results are doubtful; see the notes after them.", "values": {"volume": 11.16}, "minus_measured": {"volume": -0.23}, "volume_above_measured_percent": -2.0, "magnetic_order": "antiferromagnetic", "vCPU_hours": 5.1, "longest_run": "Our DFT code, revPBE+D3 single point (40 atoms, 90 k-points, spin-polarised): 61 s on 16 vCPUs (Intel Xeon)"}, {"method": "rVV10", "program": "VASP 6.6.1", "values": {"volume": 11.87}, "minus_measured": {"volume": 0.48}, "volume_above_measured_percent": 4.2, "magnetic_order": "antiferromagnetic"}, {"method": "vdW-DF-cx", "program": "VASP 6.6.1", "values": {"volume": 11.53}, "minus_measured": {"volume": 0.14}, "volume_above_measured_percent": 1.2, "magnetic_order": "antiferromagnetic"}, {"method": "vdW-DF2", "program": "VASP 6.6.1", "values": {"volume": 12.48}, "minus_measured": {"volume": 1.09}, "volume_above_measured_percent": 9.5, "magnetic_order": "antiferromagnetic"}, {"method": "vdW-DF3-opt2", "program": "VASP 6.6.1", "values": {"volume": 11.61}, "minus_measured": {"volume": 0.22}, "volume_above_measured_percent": 1.9, "magnetic_order": "antiferromagnetic"}], "meta-GGAs": [{"method": "LAK", "program": "VASP 6.6.1", "values": {"volume": 11.72, "a": 9.589, "b": 9.324, "c": 5.365, "β": 102.13}, "minus_measured": {"volume": 0.33, "a": -0.038, "b": 0.145, "c": 0.067, "β": -1.16}, "volume_above_measured_percent": 2.9, "magnetic_order": "antiferromagnetic"}, {"method": "MS2", "program": "VASP 6.6.1", "values": {"volume": 11.55}, "minus_measured": {"volume": 0.16}, "volume_above_measured_percent": 1.4, "magnetic_order": "antiferromagnetic"}, {"method": "revTPSS", "program": "VASP 6.6.1", "values": {"volume": 11.66}, "minus_measured": {"volume": 0.27}, "volume_above_measured_percent": 2.3, "magnetic_order": "antiferromagnetic"}, {"method": "r²SCAN", "program": "our DFT code", "values": {"volume": 11.57, "a": 9.537, "b": 9.301, "c": 5.34, "β": 102.33}, "minus_measured": {"volume": 0.18, "a": -0.09, "b": 0.122, "c": 0.042, "β": -0.96}, "volume_above_measured_percent": 1.6, "magnetic_order": "antiferromagnetic", "vCPU_hours": 8.1, "H100_GPU_hours": 0.0041, "longest_run": "Our DFT code, r²SCAN single point (40 atoms, 84 k-points, spin-polarised): 5.0 min on 4 vCPUs (Intel Xeon Platinum 8488C)"}, {"method": "r²SCAN", "program": "VASP 6.6.1", "values": {"volume": 11.52, "a": 9.546, "b": 9.273, "c": 5.328, "β": 102.35}, "minus_measured": {"volume": 0.13, "a": -0.081, "b": 0.094, "c": 0.03, "β": -0.94}, "volume_above_measured_percent": 1.1, "magnetic_order": "antiferromagnetic"}, {"method": "r²SCAN+D3", "program": "our DFT code", "caution": "Some of these results are doubtful; see the notes after them.", "values": {"volume": 11.28, "a": 9.564, "b": 9.177, "c": 5.276, "β": 103.05}, "minus_measured": {"volume": -0.11, "a": -0.063, "b": -0.002, "c": -0.022, "β": -0.24}, "volume_above_measured_percent": -1.0, "magnetic_order": "antiferromagnetic", "vCPU_hours": 6.2, "longest_run": "Our DFT code, r²SCAN+D3 single point with band energies (40 atoms, 84 k-points, bands at 67 k-points, spin-polarised): 1.9 min on 16 vCPUs (AMD EPYC)"}, {"method": "r²SCAN+D4", "program": "our DFT code", "values": {"volume": 11.34, "a": 9.564, "b": 9.196, "c": 5.292, "β": 102.96}, "minus_measured": {"volume": -0.05, "a": -0.063, "b": 0.017, "c": -0.006, "β": -0.33}, "volume_above_measured_percent": -0.5, "magnetic_order": "antiferromagnetic", "vCPU_hours": 6.2, "longest_run": "Our DFT code, r²SCAN+D4 single point with band energies (40 atoms, 84 k-points, bands at 67 k-points, spin-polarised): 3.0 min on 16 vCPUs (AMD EPYC)"}, {"method": "r²SCAN+rVV10", "program": "our DFT code", "values": {"volume": 11.28, "a": 9.57, "b": 9.176, "c": 5.277, "β": 103.12}, "minus_measured": {"volume": -0.11, "a": -0.057, "b": -0.003, "c": -0.021, "β": -0.17}, "volume_above_measured_percent": -1.0, "magnetic_order": "antiferromagnetic", "vCPU_hours": 6.1, "longest_run": "Our DFT code, r²SCAN+rVV10 single point with band energies (40 atoms, 84 k-points, bands at 17 k-points, spin-polarised): 2.2 min on 16 vCPUs (Intel Xeon)"}, {"method": "SCAN", "program": "VASP 6.6.1", "values": {"volume": 11.48, "a": 9.511, "b": 9.284, "c": 5.325, "β": 102.44}, "minus_measured": {"volume": 0.09, "a": -0.116, "b": 0.105, "c": 0.027, "β": -0.85}, "volume_above_measured_percent": 0.8, "magnetic_order": "antiferromagnetic"}], "functionals with a Hubbard U": [{"method": "PBE+U", "program": "our DFT code", "values": {"volume": 12.15, "a": 9.711, "b": 9.41, "c": 5.434, "β": 101.73}, "minus_measured": {"volume": 0.76, "a": 0.084, "b": 0.231, "c": 0.136, "β": -1.56}, "volume_above_measured_percent": 6.7, "magnetic_order": "antiferromagnetic", "vCPU_hours": 7.1, "longest_run": "Our DFT code, PBE+U single point with band energies (40 atoms, 84 k-points, bands at 81 k-points, spin-polarised): 1.8 min on 16 vCPUs (AMD EPYC)"}, {"method": "r²SCAN+U", "program": "our DFT code", "values": {"volume": 11.51, "a": 9.616, "b": 9.234, "c": 5.318, "β": 102.89}, "minus_measured": {"volume": 0.12, "a": -0.011, "b": 0.055, "c": 0.02, "β": -0.4}, "volume_above_measured_percent": 1.0, "magnetic_order": "antiferromagnetic", "vCPU_hours": 5.5, "H100_GPU_hours": 0.0013, "longest_run": "Our DFT code, r²SCAN+U single point with band energies (40 atoms, 84 k-points, bands at 21 k-points, spin-polarised): 7.5 min on 4 vCPUs (Intel Xeon Platinum 8259CL)"}, {"method": "r²SCAN+U, at 300 K with vibrations", "program": "Our DFT code; the learned potential PET-OMat", "structure_from": "r²SCAN+U", "calculation": "quasi-harmonic phonons", "magnetic_order_of_its_ground_state": "antiferromagnetic", "notes": ["Learned potentials only chose its wavevectors and screened its stability."], "values": {"volume": 11.65}, "details": {"volume": "and 11.51 without them"}, "minus_measured": {"volume": 0.26}, "vCPU_hours": 103, "longest_run": "Our DFT code, r²SCAN+U single point (80 atoms, 3×3×3 k-mesh, spin-polarised): 7.2 min on 16 vCPUs (Intel Xeon)"}], "hybrid functionals": [{"method": "B3LYP", "program": "our DFT code", "values": {"volume": 12.15}, "minus_measured": {"volume": 0.76}, "volume_above_measured_percent": 6.7, "magnetic_order": "antiferromagnetic", "vCPU_hours": 18, "H100_GPU_hours": 0.0041, "longest_run": "Our DFT code, B3LYP relaxation (40 atoms, 12 k-points, spin-polarised, 8 steps): 14 min on 16 vCPUs (Intel Xeon)"}, {"method": "HSE06", "program": "our DFT code", "values": {"volume": 11.74, "a": 9.555, "b": 9.341, "c": 5.376, "β": 101.73}, "minus_measured": {"volume": 0.35, "a": -0.072, "b": 0.162, "c": 0.078, "β": -1.56}, "volume_above_measured_percent": 3.1, "magnetic_order": "antiferromagnetic", "vCPU_hours": 15, "H100_GPU_hours": 0.0041, "longest_run": "Our DFT code, HSE06 single point (40 atoms, 12 k-points, spin-polarised): 8.7 min on 16 vCPUs (Intel Xeon)"}, {"method": "HSE06+D3", "program": "our DFT code", "caution": "Some of these results are doubtful; see the notes after them.", "values": {"volume": 11.15, "a": 9.565, "b": 9.127, "c": 5.248, "β": 103.35}, "minus_measured": {"volume": -0.24, "a": -0.062, "b": -0.052, "c": -0.05, "β": 0.06}, "volume_above_measured_percent": -2.2, "magnetic_order": "antiferromagnetic", "vCPU_hours": 13, "longest_run": "Our DFT code, HSE06+D3 single point (40 atoms, 12 k-points, spin-polarised): 5.6 min on 16 vCPUs (AMD EPYC)"}, {"method": "HSEsol", "program": "our DFT code", "values": {"volume": 11.37, "a": 9.474, "b": 9.237, "c": 5.321, "β": 102.46}, "minus_measured": {"volume": -0.02, "a": -0.153, "b": 0.058, "c": 0.023, "β": -0.83}, "volume_above_measured_percent": -0.2, "magnetic_order": "antiferromagnetic", "vCPU_hours": 29, "H100_GPU_hours": 0.0041, "longest_run": "Our DFT code, HSEsol relaxation (40 atoms, 12 k-points, spin-polarised, 9 steps): 33 min on 16 vCPUs (AMD EPYC)"}, {"method": "PBE0", "program": "our DFT code", "values": {"volume": 11.73, "a": 9.553, "b": 9.335, "c": 5.373, "β": 101.82}, "minus_measured": {"volume": 0.34, "a": -0.074, "b": 0.156, "c": 0.075, "β": -1.47}, "volume_above_measured_percent": 2.9, "magnetic_order": "antiferromagnetic", "vCPU_hours": 17, "H100_GPU_hours": 0.0041, "longest_run": "Our DFT code, PBE0 relaxation (40 atoms, 12 k-points, spin-polarised, 6 steps): 8.1 min on 16 vCPUs (AMD EPYC)"}, {"method": "r²SCAN0", "program": "our DFT code", "values": {"volume": 11.33, "a": 9.551, "b": 9.185, "c": 5.299, "β": 102.82}, "minus_measured": {"volume": -0.06, "a": -0.076, "b": 0.006, "c": 0.001, "β": -0.47}, "volume_above_measured_percent": -0.5, "magnetic_order": "antiferromagnetic", "vCPU_hours": 16, "H100_GPU_hours": 0.0041, "longest_run": "Our DFT code, r²SCAN0 single point (40 atoms, 12 k-points, spin-polarised): 7.9 min on 16 vCPUs (AMD EPYC)"}, {"method": "r²SCANh", "program": "our DFT code", "values": {"volume": 11.45, "a": 9.548, "b": 9.232, "c": 5.322, "β": 102.51}, "minus_measured": {"volume": 0.06, "a": -0.079, "b": 0.053, "c": 0.024, "β": -0.78}, "volume_above_measured_percent": 0.5, "magnetic_order": "antiferromagnetic", "vCPU_hours": 15, "H100_GPU_hours": 0.0041, "longest_run": "Our DFT code, r²SCANh single point (40 atoms, 12 k-points, spin-polarised): 5.8 min on 16 vCPUs (AMD EPYC)"}]}, "without_a_value": [{"methods": ["OFR2 in VASP"], "why": "Our set-up doesn't run it."}, {"methods": ["AFQMC on the volume"], "why": "Our set-up doesn't run it: As it's set up here, AFQMC walks closed shells at one k-point, so it takes only an insulator without moments, and this crystal isn't one."}], "notes_on_the_results": {"notes_on_several_methods": [{"methods": ["LDA", "AM05", "PBE", "PBEsol", "optB86b-vdW", "optB88-vdW", "PBE+D3", "rev-vdW-DF2", "revPBE+D3", "rVV10", "vdW-DF-cx", "vdW-DF2", "vdW-DF3-opt2", "MS2", "revTPSS", "B3LYP"], "note": "Its relaxed structure has space group C2/c."}, {"methods": ["BEEF-vdW", "r²SCAN in our DFT code", "HSE06", "HSEsol", "PBE0"], "note": "Its relaxed structure has space group C2/c, to within 0.1 Å."}, {"methods": ["PBE+D3", "revPBE+D3", "r²SCAN+D3", "HSE06+D3"], "note": "D3's coefficients change steeply with this crystal's size, which may have given it a false cell, energy, modulus or magnetic order."}]}}